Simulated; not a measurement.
{"formula": "ZnMoO4", "space_group": "P-1", "property": "cell", "units": {"volume": "Å³ per atom", "a": "Å", "b": "Å", "c": "Å", "α": "degrees", "β": "degrees", "γ": "degrees"}, "notes": ["The measured volume is a single paper's, mostly at room temperature, and other papers' can differ from it by 1 or 2%.", "A calculated cell leaves out zero-point and thermal expansion, unless its method names them.", "The starting structure is a measured one from the Crystallography Open Database, with 36 atoms in the primitive cell.", "The ground states with a U are in PBE+U (U = 4.38 eV on Mo).", "The measured cell has been carried to the calculated one's setting, which needn't be its paper's.", "A method without structure_from relaxed the crystal itself. Its time sums all of its runs on this crystal, with any search of magnetic orders. A method with structure_from starts from that ground state, whose runs its time leaves out, and so does one with relaxed_again_from, which then relaxes the crystal by its own method. Runs on elements and free atoms, which many crystals share, are mostly left out too. Machines differ, so like runs' times can differ severalfold. K-points are counted before symmetry."], "caution": "Some of these results are doubtful; see the notes after them.", "measured": [{"quantity": "volume", "value": 14.27, "conditions": "at an unlisted temperature", "source": "Abrahams, Journal of Chemical Physics 46, 2052, 1967; COD 1528282"}, {"quantity": "a", "value": 6.965, "conditions": "at an unlisted temperature", "source": "Abrahams, Journal of Chemical Physics 46, 2052, 1967; COD 1528282"}, {"quantity": "b", "value": 8.373, "conditions": "at an unlisted temperature", "source": "Abrahams, Journal of Chemical Physics 46, 2052, 1967; COD 1528282"}, {"quantity": "c", "value": 9.625, "conditions": "at an unlisted temperature", "source": "Abrahams, Journal of Chemical Physics 46, 2052, 1967; COD 1528282"}, {"quantity": "α", "value": 96.3, "conditions": "at an unlisted temperature", "source": "Abrahams, Journal of Chemical Physics 46, 2052, 1967; COD 1528282"}, {"quantity": "β", "value": 106.72, "conditions": "at an unlisted temperature", "source": "Abrahams, Journal of Chemical Physics 46, 2052, 1967; COD 1528282"}, {"quantity": "γ", "value": 103.28, "conditions": "at an unlisted temperature", "source": "Abrahams, Journal of Chemical Physics 46, 2052, 1967; COD 1528282"}], "calculated": {"the local density approximation": [{"method": "LDA", "program": "dft", "values": {"volume": 13.8, "a": 6.934, "b": 8.14, "c": 9.619, "α": 95.53, "β": 108.01, "γ": 102.25}, "minus_measured": {"volume": -0.47, "a": -0.031, "b": -0.233, "c": -0.006, "α": -0.77, "β": 1.29, "γ": -1.03}, "volume_above_measured_percent": -3.3, "vCPU_hours": 0.58, "longest_run": "LDA single point (36 atoms, 24 k-points, spin-polarised): 25 s on 16 vCPUs (Intel Xeon)"}], "GGAs": [{"method": "BLYP", "program": "dft", "values": {"volume": 15.84, "a": 7.147, "b": 8.61, "c": 10.17, "α": 99.84, "β": 105.84, "γ": 102.39}, "minus_measured": {"volume": 1.57, "a": 0.182, "b": 0.237, "c": 0.545, "α": 3.54, "β": -0.88, "γ": -0.89}, "volume_above_measured_percent": 11.0, "vCPU_hours": 0.5, "longest_run": "BLYP relaxation (36 atoms, 24 k-points, 9 steps): 24 s on 16 vCPUs (Intel Xeon)"}, {"method": "PBE", "program": "dft", "values": {"volume": 15.24, "a": 7.065, "b": 8.497, "c": 10.004, "α": 99.02, "β": 106.27, "γ": 102.16}, "minus_measured": {"volume": 0.97, "a": 0.1, "b": 0.124, "c": 0.379, "α": 2.72, "β": -0.45, "γ": -1.12}, "volume_above_measured_percent": 6.8, "vCPU_hours": 0.76, "longest_run": "PBE relaxation (36 atoms, 24 k-points, 9 steps): 40 s on 16 vCPUs (Intel Xeon)"}, {"method": "PBEsol", "program": "dft", "values": {"volume": 14.37, "a": 6.971, "b": 8.31, "c": 9.722, "α": 96.49, "β": 107.18, "γ": 101.89}, "minus_measured": {"volume": 0.1, "a": 0.006, "b": -0.063, "c": 0.097, "α": 0.19, "β": 0.46, "γ": -1.39}, "volume_above_measured_percent": 0.7, "vCPU_hours": 0.48, "longest_run": "PBEsol single point (36 atoms, 90 k-points): 29 s on 16 vCPUs (Intel Xeon)"}, {"method": "revPBE", "program": "dft", "values": {"volume": 15.84, "a": 7.132, "b": 8.614, "c": 10.178, "α": 99.82, "β": 105.73, "γ": 102.4}, "minus_measured": {"volume": 1.57, "a": 0.167, "b": 0.241, "c": 0.553, "α": 3.52, "β": -0.99, "γ": -0.88}, "volume_above_measured_percent": 11.0, "vCPU_hours": 0.99, "longest_run": "revPBE single point with band energies (36 atoms, 24 k-points, bands at 93 k-points): 58 s on 16 vCPUs (Intel Xeon)"}, {"method": "RPBE", "program": "dft", "caution": "Some of these results are doubtful; see the notes after them.", "values": {"volume": 16.0, "a": 7.159, "b": 8.644, "c": 10.208, "α": 99.92, "β": 105.58, "γ": 102.48}, "minus_measured": {"volume": 1.73, "a": 0.194, "b": 0.271, "c": 0.583, "α": 3.62, "β": -1.14, "γ": -0.8}, "volume_above_measured_percent": 12.1, "vCPU_hours": 0.51, "longest_run": "RPBE relaxation (36 atoms, 24 k-points, 8 steps): 23 s on 16 vCPUs (Intel Xeon)", "notes_on_the_results": {"notes": ["Its relaxation moved far from the starting structure, so its bonding may differ from the real crystal's."]}}], "GGAs with dispersion forces": [{"method": "PBE+D3", "program": "dft", "caution": "Some of these results are doubtful; see the notes after them.", "values": {"volume": 14.54, "a": 6.986, "b": 8.396, "c": 9.692, "α": 96.81, "β": 106.78, "γ": 101.65}, "minus_measured": {"volume": 0.27, "a": 0.021, "b": 0.023, "c": 0.067, "α": 0.51, "β": 0.06, "γ": -1.63}, "volume_above_measured_percent": 1.9, "vCPU_hours": 0.59, "longest_run": "PBE+D3 single point with band energies (36 atoms, 24 k-points, bands at 94 k-points): 48 s on 16 vCPUs (AMD EPYC)"}, {"method": "revPBE+D3", "program": "dft", "caution": "Some of these results are doubtful; see the notes after them.", "values": {"volume": 14.45, "a": 6.973, "b": 8.392, "c": 9.619, "α": 96.84, "β": 106.43, "γ": 101.27}, "minus_measured": {"volume": 0.18, "a": 0.008, "b": 0.019, "c": -0.006, "α": 0.54, "β": -0.29, "γ": -2.01}, "volume_above_measured_percent": 1.3, "vCPU_hours": 0.78, "longest_run": "revPBE+D3 single point (36 atoms, 24 k-points, spin-polarised): 52 s on 16 vCPUs (Intel Xeon)"}], "meta-GGAs": [{"method": "r²SCAN", "program": "dft", "values": {"volume": 14.37, "a": 6.955, "b": 8.341, "c": 9.695, "α": 96.59, "β": 107.03, "γ": 101.72}, "minus_measured": {"volume": 0.1, "a": -0.01, "b": -0.032, "c": 0.07, "α": 0.29, "β": 0.31, "γ": -1.56}, "volume_above_measured_percent": 0.7, "vCPU_hours": 0.72, "longest_run": "r²SCAN single point (36 atoms, 24 k-points, spin-polarised): 59 s on 16 vCPUs (Intel Xeon)"}, {"method": "r²SCAN+D3", "program": "dft", "caution": "Some of these results are doubtful; see the notes after them.", "values": {"volume": 14.17, "a": 6.927, "b": 8.315, "c": 9.623, "α": 96.5, "β": 107.08, "γ": 101.57}, "minus_measured": {"volume": -0.1, "a": -0.038, "b": -0.058, "c": -0.002, "α": 0.2, "β": 0.36, "γ": -1.71}, "volume_above_measured_percent": -0.7, "vCPU_hours": 0.65, "longest_run": "r²SCAN+D3 single point (36 atoms, 96 k-points): 52 s on 16 vCPUs (Intel Xeon)"}, {"method": "r²SCAN+D4", "program": "dft", "values": {"volume": 14.21, "a": 6.929, "b": 8.322, "c": 9.635, "α": 96.57, "β": 107.04, "γ": 101.57}, "minus_measured": {"volume": -0.06, "a": -0.036, "b": -0.051, "c": 0.01, "α": 0.27, "β": 0.32, "γ": -1.71}, "volume_above_measured_percent": -0.5, "vCPU_hours": 0.56, "longest_run": "r²SCAN+D4 single point (36 atoms, 96 k-points): 33 s on 16 vCPUs (Intel Xeon)"}, {"method": "r²SCAN+rVV10", "program": "dft", "values": {"volume": 14.14, "a": 6.922, "b": 8.31, "c": 9.609, "α": 96.45, "β": 107.1, "γ": 101.52}, "minus_measured": {"volume": -0.13, "a": -0.043, "b": -0.063, "c": -0.016, "α": 0.15, "β": 0.38, "γ": -1.76}, "volume_above_measured_percent": -0.9, "vCPU_hours": 0.99, "longest_run": "r²SCAN+rVV10 single point with band energies (36 atoms, 24 k-points, bands at 93 k-points): 61 s on 16 vCPUs (Intel Xeon)"}], "functionals with a Hubbard U": [{"method": "PBE+U", "program": "dft", "values": {"volume": 15.27, "a": 7.071, "b": 8.5, "c": 10.017, "α": 99.06, "β": 106.33, "γ": 102.16}, "minus_measured": {"volume": 1.0, "a": 0.106, "b": 0.127, "c": 0.392, "α": 2.76, "β": -0.39, "γ": -1.12}, "volume_above_measured_percent": 7.0, "vCPU_hours": 0.93, "longest_run": "PBE+U single point with band energies (36 atoms, 84 k-points, bands at 30 k-points): 55 s on 16 vCPUs (Intel Xeon)"}], "hybrid functionals": [{"method": "B3LYP", "program": "dft", "values": {"volume": 15.28, "a": 7.058, "b": 8.512, "c": 10.043, "α": 99.52, "β": 106.03, "γ": 102.28}, "minus_measured": {"volume": 1.01, "a": 0.093, "b": 0.139, "c": 0.418, "α": 3.22, "β": -0.69, "γ": -1.0}, "volume_above_measured_percent": 7.1, "vCPU_hours": 1.9, "longest_run": "B3LYP relaxation (36 atoms, 8 k-points, 8 steps): 2.4 min on 16 vCPUs (AMD EPYC)"}, {"method": "HSE06", "program": "dft", "values": {"volume": 14.64, "a": 6.983, "b": 8.393, "c": 9.789, "α": 97.33, "β": 106.63, "γ": 101.93}, "minus_measured": {"volume": 0.37, "a": 0.018, "b": 0.02, "c": 0.164, "α": 1.03, "β": -0.09, "γ": -1.35}, "volume_above_measured_percent": 2.6, "vCPU_hours": 1.5, "longest_run": "HSE06 relaxation (36 atoms, 8 k-points, 7 steps): 1.8 min on 16 vCPUs (Intel Xeon)"}, {"method": "HSE06+D3", "program": "dft", "caution": "Some of these results are doubtful; see the notes after them.", "values": {"volume": 14.12, "a": 6.919, "b": 8.322, "c": 9.592, "α": 96.67, "β": 106.93, "γ": 101.67}, "minus_measured": {"volume": -0.15, "a": -0.046, "b": -0.051, "c": -0.033, "α": 0.37, "β": 0.21, "γ": -1.61}, "volume_above_measured_percent": -1.1, "vCPU_hours": 2.8, "longest_run": "HSE06+D3 relaxation (36 atoms, 8 k-points, 7 steps): 4.9 min on 16 vCPUs (Intel Xeon)"}, {"method": "HSEsol", "program": "dft", "values": {"volume": 14.15, "a": 6.926, "b": 8.279, "c": 9.67, "α": 96.54, "β": 107.12, "γ": 101.88}, "minus_measured": {"volume": -0.12, "a": -0.039, "b": -0.094, "c": 0.045, "α": 0.24, "β": 0.4, "γ": -1.4}, "volume_above_measured_percent": -0.8, "vCPU_hours": 4.2, "longest_run": "HSEsol relaxation (36 atoms, 8 k-points, 7 steps): 9.9 min on 16 vCPUs (AMD EPYC)"}, {"method": "PBE0", "program": "dft", "values": {"volume": 14.61, "a": 6.981, "b": 8.386, "c": 9.779, "α": 97.21, "β": 106.67, "γ": 101.93}, "minus_measured": {"volume": 0.34, "a": 0.016, "b": 0.013, "c": 0.154, "α": 0.91, "β": -0.05, "γ": -1.35}, "volume_above_measured_percent": 2.4, "vCPU_hours": 1.9, "longest_run": "PBE0 relaxation (36 atoms, 8 k-points, 7 steps): 3.4 min on 16 vCPUs (Intel Xeon)"}, {"method": "r²SCAN0", "program": "dft", "values": {"volume": 14.2, "a": 6.924, "b": 8.31, "c": 9.662, "α": 96.61, "β": 106.99, "γ": 101.77}, "minus_measured": {"volume": -0.07, "a": -0.041, "b": -0.063, "c": 0.037, "α": 0.31, "β": 0.27, "γ": -1.51}, "volume_above_measured_percent": -0.5, "vCPU_hours": 2.0, "longest_run": "r²SCAN0 relaxation (36 atoms, 8 k-points, 7 steps): 3.6 min on 16 vCPUs (Intel Xeon)"}, {"method": "r²SCANh", "program": "dft", "values": {"volume": 14.3, "a": 6.942, "b": 8.33, "c": 9.68, "α": 96.61, "β": 107, "γ": 101.73}, "minus_measured": {"volume": 0.03, "a": -0.023, "b": -0.043, "c": 0.055, "α": 0.31, "β": 0.28, "γ": -1.55}, "volume_above_measured_percent": 0.2, "vCPU_hours": 1.8, "longest_run": "r²SCANh relaxation (36 atoms, 8 k-points, 5 steps): 2.5 min on 16 vCPUs (Intel Xeon)"}]}, "notes_on_the_results": {"notes_on_several_methods": [{"methods": ["PBE+D3", "revPBE+D3", "r²SCAN+D3", "HSE06+D3"], "note": "D3's coefficients change steeply with this crystal's size, which may have given it a false cell, energy, modulus or magnetic order."}]}}